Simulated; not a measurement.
{"formula": "HfN", "space_group": "Fm-3m", "property": "formation and cohesive energy", "units": {"formation energy": "eV per atom", "cohesive energy": "eV per atom"}, "notes": ["A measured enthalpy of formation is usually for about 298 K, and from the elements in their standard states. It includes zero-point motion and the heat that the compound and its elements take up from 0 K, which a calculated formation energy leaves out.", "The measured volume is a single paper's, mostly at room temperature, and other papers' can differ from it by 1 or 2%.", "The starting structure is a measured one from the Crystallography Open Database, with 2 atoms in the primitive cell.", "A method without structure_from relaxed the crystal itself. Its time sums all of its runs on this crystal, with any search of magnetic orders. A method with structure_from starts from that ground state, whose runs its time leaves out, and so does one with relaxed_again_from, which then relaxes the crystal by its own method. Runs on elements and free atoms, which many crystals share, are mostly left out too. Machines differ, so like runs' times can differ severalfold. K-points are counted before symmetry."], "notes_on_several_methods": [{"methods": ["r²SCAN in our DFT code", "r²SCAN in VASP 6.6.1", "r²SCAN+rVV10", "r²SCAN+rVV10, corrected for spin–orbit coupling", "r²SCAN, corrected for spin–orbit coupling"], "note": "In tests, the formation energies of hafnium's oxides and nitrides differed by up to 0.07 eV per atom between programs that used the same functional."}], "measured": [{"quantity": "enthalpy of formation", "value": -1.936, "conditions": "at 298 K, by combustion calorimetry, taken here to be of the form with space group Fm-3m", "source": "quoted by Ushakov et al., Materials, 2019"}, {"quantity": "cohesive energy", "value": 7.59, "conditions": "as an enthalpy, which we made from the first enthalpy of formation above and the elements' measured enthalpies of atomisation at 298 K", "source": "for the elements, Li, A Compendium of Geochemistry, 2000, Table I-2, mostly from the NBS tables of 1982; Cox et al., CODATA Key Values for Thermodynamics, 1989", "remark": "Vibrations, and the free atoms' spin–orbit coupling, usually put such a value below the cohesive energy that is calculated without them, most of all with light or with heavy elements."}], "calculated": {"learned potentials": [{"method": "MACE-MPA-0 (a learned potential that was trained on PBE), at its own relaxed structure and not DFT's", "program": "UPET 0.3.1; MACE 0.3.16; ASE 3.30", "values": {"formation energy": -1.759}, "minus_measured": {"formation energy": 0.177}, "vCPU_hours": 0.39, "longest_run": "The learned potentials MACE-MPA-0, PET-MAD, PET-OMat and PET-OMATPES, relaxation in each (15 atoms): 41 s on 4 vCPUs (AMD EPYC)", "time_is_shared_with": ["PET-MAD", "PET-OMATPES", "PET-OMat"]}, {"method": "PET-MAD (a learned potential that was trained on r²SCAN), at its own relaxed structure and not DFT's", "program": "UPET 0.3.1; MACE 0.3.16; ASE 3.30", "values": {"formation energy": -1.877}, "minus_measured": {"formation energy": 0.059}, "vCPU_hours": 0.39, "longest_run": "The learned potentials MACE-MPA-0, PET-MAD, PET-OMat and PET-OMATPES, relaxation in each (15 atoms): 41 s on 4 vCPUs (AMD EPYC)", "time_is_shared_with": ["PET-OMATPES", "PET-OMat", "MACE-MPA-0"]}, {"method": "PET-OMat (a learned potential that was trained on PBE), at its own relaxed structure and not DFT's", "program": "UPET 0.3.1; MACE 0.3.16; ASE 3.30", "values": {"formation energy": -1.747}, "minus_measured": {"formation energy": 0.189}, "vCPU_hours": 0.39, "longest_run": "The learned potentials MACE-MPA-0, PET-MAD, PET-OMat and PET-OMATPES, relaxation in each (15 atoms): 41 s on 4 vCPUs (AMD EPYC)", "time_is_shared_with": ["PET-MAD", "PET-OMATPES", "MACE-MPA-0"]}, {"method": "PET-OMATPES (a learned potential that was trained on r²SCAN), at its own relaxed structure and not DFT's", "program": "UPET 0.3.1; MACE 0.3.16; ASE 3.30", "values": {"formation energy": -1.939}, "minus_measured": {"formation energy": -0.003}, "vCPU_hours": 0.39, "longest_run": "The learned potentials MACE-MPA-0, PET-MAD, PET-OMat and PET-OMATPES, relaxation in each (15 atoms): 41 s on 4 vCPUs (AMD EPYC)", "time_is_shared_with": ["PET-MAD", "PET-OMat", "MACE-MPA-0"]}], "the local density approximation": [{"method": "LDA", "program": "our DFT code", "notes": ["Its PAW files were made for PBE, and in tests two programs' LDA formation energies typically differed by 0.01 eV per atom, and by 0.02 in oxides."], "values": {"formation energy": -2.106}, "minus_measured": {"formation energy": -0.17}, "volume_above_measured_percent": -3.3, "vCPU_hours": 0.036, "longest_run": "Our DFT code, LDA relaxation (2 atoms, 21×21×21 k-mesh, 3 steps): 8 s on 4 vCPUs (Intel Xeon)"}], "GGAs": [{"method": "AM05", "program": "VASP 6.6.1", "notes": ["H₂ and N₂ may have been run in smaller boxes in this functional, which moves their energies by about 4 and 3 meV per atom."], "values": {"formation energy": -1.792}, "minus_measured": {"formation energy": 0.144}, "volume_above_measured_percent": -1.3}, {"method": "BLYP", "program": "our DFT code", "values": {"formation energy": -1.573}, "minus_measured": {"formation energy": 0.363}, "volume_above_measured_percent": 5.3, "vCPU_hours": 0.056, "longest_run": "Our DFT code, BLYP relaxation (2 atoms, 16×16×16 k-mesh, 5 steps): 19 s on 4 vCPUs (Intel Xeon)"}, {"method": "PBE", "program": "VASP 6.6.1", "values": {"formation energy": -1.676}, "minus_measured": {"formation energy": 0.26}, "volume_above_measured_percent": 2.0}, {"method": "PBE", "program": "our DFT code", "values": {"formation energy": -1.656}, "minus_measured": {"formation energy": 0.28}, "volume_above_measured_percent": 2.0, "vCPU_hours": 0.019, "longest_run": "Our DFT code, PBE relaxation (2 atoms, 21×21×21 k-mesh, 4 steps): 5 s on 4 vCPUs (Intel Xeon)"}, {"method": "PBEsol", "program": "our DFT code", "values": {"formation energy": -1.875}, "minus_measured": {"formation energy": 0.061}, "volume_above_measured_percent": -1.1, "vCPU_hours": 0.063, "longest_run": "Our DFT code, PBEsol relaxation (2 atoms, 16×16×16 k-mesh, 5 steps): 27 s on 4 vCPUs (Intel Xeon)"}, {"method": "PBEsol", "program": "VASP 6.6.1", "values": {"formation energy": -1.898}, "minus_measured": {"formation energy": 0.038}, "volume_above_measured_percent": -1.0}, {"method": "revPBE", "program": "our DFT code", "values": {"formation energy": -1.495}, "minus_measured": {"formation energy": 0.441}, "volume_above_measured_percent": 3.3, "vCPU_hours": 0.062, "longest_run": "Our DFT code, revPBE relaxation (2 atoms, 16×16×16 k-mesh, 5 steps): 18 s on 4 vCPUs (Intel Xeon)"}, {"method": "RPBE", "program": "our DFT code", "values": {"formation energy": -1.464}, "minus_measured": {"formation energy": 0.472}, "volume_above_measured_percent": 3.8, "vCPU_hours": 0.079, "longest_run": "Our DFT code, RPBE relaxation (2 atoms, 21×21×21 k-mesh, 3 steps): 22 s on 4 vCPUs (Intel Xeon)"}], "GGAs with dispersion forces": [{"method": "BEEF-vdW", "program": "VASP 6.6.1", "values": {"formation energy": -1.602}, "minus_measured": {"formation energy": 0.334}, "volume_above_measured_percent": 2.2}, {"method": "optB86b-vdW", "program": "VASP 6.6.1", "values": {"formation energy": -1.914}, "minus_measured": {"formation energy": 0.022}, "volume_above_measured_percent": 0.4}, {"method": "optB88-vdW", "program": "VASP 6.6.1", "values": {"formation energy": -1.902}, "minus_measured": {"formation energy": 0.034}, "volume_above_measured_percent": 1.6}, {"method": "PBE+D3", "program": "our DFT code", "values": {"formation energy": -1.808}, "minus_measured": {"formation energy": 0.128}, "volume_above_measured_percent": -0.1, "vCPU_hours": 0.018, "longest_run": "Our DFT code, PBE+D3 relaxation (2 atoms, 21×21×21 k-mesh, 4 steps): 5 s on 4 vCPUs (Intel Xeon)"}, {"method": "rev-vdW-DF2", "program": "VASP 6.6.1", "values": {"formation energy": -1.888}, "minus_measured": {"formation energy": 0.048}, "volume_above_measured_percent": 0.5}, {"method": "revPBE+D3", "program": "our DFT code", "values": {"formation energy": -1.794}, "minus_measured": {"formation energy": 0.142}, "volume_above_measured_percent": -0.7, "vCPU_hours": 0.068, "longest_run": "Our DFT code, revPBE+D3 relaxation (2 atoms, 16×16×16 k-mesh, 5 steps): 26 s on 4 vCPUs (Intel Xeon)"}, {"method": "rVV10", "program": "VASP 6.6.1", "values": {"formation energy": -1.708}, "minus_measured": {"formation energy": 0.228}, "volume_above_measured_percent": 4.2}, {"method": "vdW-DF-cx", "program": "VASP 6.6.1", "values": {"formation energy": -1.933}, "minus_measured": {"formation energy": 0.003}, "volume_above_measured_percent": -0.5}, {"method": "vdW-DF2", "program": "VASP 6.6.1", "values": {"formation energy": -1.599}, "minus_measured": {"formation energy": 0.337}, "volume_above_measured_percent": 7.8}, {"method": "vdW-DF3-opt2", "program": "VASP 6.6.1", "values": {"formation energy": -1.925}, "minus_measured": {"formation energy": 0.011}, "volume_above_measured_percent": 0.3}, {"method": "BEEF-vdW, with its ensemble's spread", "program": "VASP 6.6.1", "relaxed_again_from": "r²SCAN", "uncertainty_of_the_calculation": {"formation energy": 0.24}, "values": {"formation energy": -1.602}, "minus_measured": {"formation energy": 0.334}}], "meta-GGAs": [{"method": "LAK", "program": "VASP 6.6.1", "values": {"formation energy": -1.72}, "minus_measured": {"formation energy": 0.216}, "volume_above_measured_percent": 2.7}, {"method": "MS2", "program": "VASP 6.6.1", "values": {"formation energy": -1.77}, "minus_measured": {"formation energy": 0.166}, "volume_above_measured_percent": -0.8}, {"method": "OFR2", "program": "VASP 6.6.1", "notes": ["In our tests this functional took one or more elements, which it isn't run on, to energies that seem too low by over 0.1 eV per atom. A compound could do the same."], "values": {"formation energy": -1.859}, "minus_measured": {"formation energy": 0.077}, "volume_above_measured_percent": -0.3}, {"method": "revTPSS", "program": "VASP 6.6.1", "notes": ["In our tests this functional took one or more elements, which it isn't run on, to energies that seem too low by over 0.1 eV per atom. A compound could do the same."], "values": {"formation energy": -1.829}, "minus_measured": {"formation energy": 0.107}, "volume_above_measured_percent": 0.2}, {"method": "r²SCAN", "program": "our DFT code", "values": {"formation energy": -1.879, "cohesive energy": 7.45}, "minus_measured": {"formation energy": 0.057, "cohesive energy": -0.14}, "volume_above_measured_percent": 0.5, "vCPU_hours": 0.069, "longest_run": "Our DFT code, r²SCAN relaxation (2 atoms, 21×21×21 k-mesh, 2 steps): 23 s on 4 vCPUs (Intel Xeon)"}, {"method": "r²SCAN", "program": "VASP 6.6.1", "values": {"formation energy": -1.915, "cohesive energy": 7.52}, "minus_measured": {"formation energy": 0.021, "cohesive energy": -0.07}, "volume_above_measured_percent": 0.3}, {"method": "r²SCAN", "program": "ABINIT 10.8.3", "notes": ["With this program's PAW files, the formation energies of some oxides, nitrides and fluorides lay 0.04 to 0.07 eV per atom from another program's in tests."], "values": {"formation energy": -1.921}, "minus_measured": {"formation energy": 0.015}, "volume_above_measured_percent": 0.1}, {"method": "r²SCAN+D3", "program": "our DFT code", "values": {"formation energy": -1.954}, "minus_measured": {"formation energy": -0.018}, "volume_above_measured_percent": -0.4, "vCPU_hours": 0.079, "longest_run": "Our DFT code, r²SCAN+D3 relaxation (2 atoms, 16×16×16 k-mesh, 5 steps): 17 s on 4 vCPUs (Intel Xeon)"}, {"method": "r²SCAN+D4", "program": "our DFT code", "values": {"formation energy": -1.95}, "minus_measured": {"formation energy": -0.014}, "volume_above_measured_percent": -0.1, "vCPU_hours": 0.08, "longest_run": "Our DFT code, r²SCAN+D4 relaxation (2 atoms, 21×21×21 k-mesh, 4 steps): 27 s on 4 vCPUs (Intel Xeon)"}, {"method": "r²SCAN+rVV10", "program": "our DFT code", "values": {"formation energy": -1.97, "cohesive energy": 7.71}, "minus_measured": {"formation energy": -0.034, "cohesive energy": 0.12}, "volume_above_measured_percent": -0.2, "vCPU_hours": 0.1, "longest_run": "Our DFT code, r²SCAN+rVV10 relaxation (2 atoms, 21×21×21 k-mesh, 4 steps): 23 s on 4 vCPUs (Intel Xeon)"}, {"method": "r²SCAN-L", "program": "VASP 6.6.1", "notes": ["In our tests this functional took one or more elements, which it isn't run on, to energies that seem too low by over 0.1 eV per atom. A compound could do the same."], "values": {"formation energy": -1.759}, "minus_measured": {"formation energy": 0.177}, "volume_above_measured_percent": 1.3}, {"method": "SCAN", "program": "VASP 6.6.1", "values": {"formation energy": -1.854}, "minus_measured": {"formation energy": 0.082}, "volume_above_measured_percent": -0.7}, {"method": "r²SCAN+rVV10, corrected for spin–orbit coupling", "program": "our DFT code", "structure_from": "r²SCAN+rVV10", "spin_orbit_shift_from": {"formation energy": "r²SCAN+rVV10+SOC in our DFT code", "cohesive energy": "r²SCAN+rVV10+SOC in our DFT code"}, "values": {"formation energy": -1.965}, "minus_measured": {"formation energy": -0.029}, "vCPU_hours": 0.067, "longest_run": "Our DFT code, r²SCAN+rVV10+SOC single point with density of states (2 atoms, 18×18×18 k-mesh): 60 s on 4 vCPUs (Intel Xeon)"}, {"method": "r²SCAN, corrected for spin–orbit coupling", "program": "our DFT code", "structure_from": "r²SCAN", "spin_orbit_shift_from": {"formation energy": "r²SCAN+SOC in our DFT code", "cohesive energy": "r²SCAN+SOC in our DFT code"}, "values": {"formation energy": -1.873}, "minus_measured": {"formation energy": 0.063}, "vCPU_hours": 0.052, "longest_run": "Our DFT code, r²SCAN+SOC single point with density of states (2 atoms, 18×18×18 k-mesh): 47 s on 4 vCPUs (Intel Xeon)"}], "hybrid functionals": [{"method": "B3LYP", "program": "our DFT code", "values": {"formation energy": -1.678}, "minus_measured": {"formation energy": 0.258}, "volume_above_measured_percent": 2.9, "vCPU_hours": 0.59, "longest_run": "Our DFT code, B3LYP relaxation (2 atoms, 12×12×12 k-mesh, 5 steps): 1.9 min on 16 vCPUs (Intel Xeon)"}, {"method": "HSE06", "program": "our DFT code", "values": {"formation energy": -1.76}, "minus_measured": {"formation energy": 0.176}, "volume_above_measured_percent": 0.1, "vCPU_hours": 1.1, "longest_run": "Our DFT code, HSE06 relaxation (2 atoms, 12×12×12 k-mesh, 4 steps): 3.9 min on 16 vCPUs (Intel Xeon)"}, {"method": "HSE06", "program": "VASP 6.6.1", "values": {"formation energy": -1.769}, "minus_measured": {"formation energy": 0.167}, "volume_above_measured_percent": -0.5}, {"method": "HSE06+D3", "program": "our DFT code", "values": {"formation energy": -1.94}, "minus_measured": {"formation energy": -0.004}, "volume_above_measured_percent": -2.5, "vCPU_hours": 1.2, "longest_run": "Our DFT code, HSE06+D3 relaxation (2 atoms, 12×12×12 k-mesh, 5 steps): 3.9 min on 16 vCPUs (Intel Xeon)"}, {"method": "HSEsol", "program": "our DFT code", "values": {"formation energy": -1.922}, "minus_measured": {"formation energy": 0.014}, "volume_above_measured_percent": -1.8, "vCPU_hours": 0.6, "longest_run": "Our DFT code, HSEsol relaxation (2 atoms, 12×12×12 k-mesh, 5 steps): 1.9 min on 16 vCPUs (Intel Xeon)"}, {"method": "PBE0", "program": "our DFT code", "values": {"formation energy": -1.738}, "minus_measured": {"formation energy": 0.198}, "volume_above_measured_percent": 0.2, "vCPU_hours": 0.74, "longest_run": "Our DFT code, PBE0 relaxation (2 atoms, 12×12×12 k-mesh, 4 steps): 2.4 min on 16 vCPUs (Intel Xeon)"}, {"method": "r²SCAN0", "program": "our DFT code", "values": {"formation energy": -1.872}, "minus_measured": {"formation energy": 0.064}, "volume_above_measured_percent": -0.4, "vCPU_hours": 1.3, "longest_run": "Our DFT code, r²SCAN0 relaxation (2 atoms, 12×12×12 k-mesh, 4 steps): 4.7 min on 16 vCPUs (Intel Xeon)"}, {"method": "r²SCANh", "program": "our DFT code", "values": {"formation energy": -1.878}, "minus_measured": {"formation energy": 0.058}, "volume_above_measured_percent": 0.1, "vCPU_hours": 0.51, "longest_run": "Our DFT code, r²SCANh relaxation (2 atoms, 12×12×12 k-mesh, 4 steps): 96 s on 16 vCPUs (Intel Xeon)"}, {"method": "HSE06, corrected for spin–orbit coupling", "program": "our DFT code", "structure_from": "HSE06", "spin_orbit_shift_from": {"formation energy": "r²SCAN+SOC in our DFT code"}, "values": {"formation energy": -1.755}, "minus_measured": {"formation energy": 0.181}, "vCPU_hours": 0.038, "longest_run": "Our DFT code, r²SCAN+SOC single point with density of states (2 atoms, 18×18×18 k-mesh): 34 s on 4 vCPUs (Intel Xeon)"}], "the RPA": [{"method": "RPA", "program": "VASP 6.6.1", "structure_from": "r²SCAN", "uncertainty_of_the_calculation": {"formation energy": 0.03, "cohesive energy": 0.14}, "notes": ["The RPA's orbitals, r²SCAN's and not PBEsol's, were chosen here partly because they matched measured energies and volumes slightly better, in tests that may have included this crystal."], "values": {"formation energy": -1.77, "cohesive energy": 7.33}, "minus_measured": {"formation energy": 0.17, "cohesive energy": -0.26}}]}, "without_a_value": [{"methods": ["AFQMC on cohesion, on r²SCAN in our DFT code"], "why": "Our set-up doesn't run it: AFQMC isn't set up for Hf, for want of an atomic dataset with which its Hartree–Fock and RPA parts are known to be sound."}, {"methods": ["diffusion Monte Carlo on cohesion, on r²SCAN in our DFT code"], "why": "Our set-up doesn't run it: This tool has no energy for a free atom of Hf."}]}